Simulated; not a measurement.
{"formula": "SrS", "space_group": "Fm-3m", "property": "cell", "units": {"volume": "Å³ per atom", "a": "Å"}, "notes": ["The measured volume is a single paper's, mostly at room temperature, and other papers' can differ from it by 1 or 2%.", "A calculated cell leaves out zero-point and thermal expansion, unless its method names them.", "The starting structure is a measured one from the Crystallography Open Database, with 2 atoms in the primitive cell.", "A method without structure_from relaxed the crystal itself. Its time sums all of its runs on this crystal, with any search of magnetic orders. A method with structure_from starts from that ground state, whose runs its time leaves out, and so does one with relaxed_again_from, which then relaxes the crystal by its own method. Runs on elements and free atoms, which many crystals share, are mostly left out too. Machines differ, so like runs' times can differ severalfold. K-points are counted before symmetry."], "measured": [{"quantity": "volume", "value": 27.26, "conditions": "at an unlisted temperature", "source": "Rutt et al., Chemical Communications, 2006; COD 7101265"}, {"quantity": "a", "value": 6.019, "conditions": "at an unlisted temperature", "source": "Rutt et al., Chemical Communications, 2006; COD 7101265"}], "calculated": {"learned potentials": [{"method": "MACE-MPA-0 (a learned potential that was trained on PBE), at its own relaxed structure and not DFT's", "program": "UPET 0.3.1; MACE 0.3.16; ASE 3.30", "calculation": "a look by learned potentials", "values": {"volume": 27.81}, "minus_measured": {"volume": 0.55}, "vCPU_hours": 0.26, "longest_run": "The learned potentials MACE-MPA-0, PET-MAD, PET-OMat and PET-OMATPES, relaxation in each (32 atoms): 1.9 min on 4 vCPUs (AMD EPYC)", "time_is_shared_with": ["PET-MAD", "PET-OMATPES", "PET-OMat"]}, {"method": "PET-MAD (a learned potential that was trained on r²SCAN), at its own relaxed structure and not DFT's", "program": "UPET 0.3.1; MACE 0.3.16; ASE 3.30", "calculation": "a look by learned potentials", "values": {"volume": 27.65}, "minus_measured": {"volume": 0.39}, "vCPU_hours": 0.26, "longest_run": "The learned potentials MACE-MPA-0, PET-MAD, PET-OMat and PET-OMATPES, relaxation in each (32 atoms): 1.9 min on 4 vCPUs (AMD EPYC)", "time_is_shared_with": ["PET-OMATPES", "PET-OMat", "MACE-MPA-0"]}, {"method": "PET-OMat (a learned potential that was trained on PBE), at its own relaxed structure and not DFT's", "program": "UPET 0.3.1; MACE 0.3.16; ASE 3.30", "calculation": "a look by learned potentials", "values": {"volume": 27.84}, "minus_measured": {"volume": 0.58}, "vCPU_hours": 0.26, "longest_run": "The learned potentials MACE-MPA-0, PET-MAD, PET-OMat and PET-OMATPES, relaxation in each (32 atoms): 1.9 min on 4 vCPUs (AMD EPYC)", "time_is_shared_with": ["PET-MAD", "PET-OMATPES", "MACE-MPA-0"]}, {"method": "PET-OMATPES (a learned potential that was trained on r²SCAN), at its own relaxed structure and not DFT's", "program": "UPET 0.3.1; MACE 0.3.16; ASE 3.30", "calculation": "a look by learned potentials", "values": {"volume": 27.65}, "minus_measured": {"volume": 0.39}, "vCPU_hours": 0.26, "longest_run": "The learned potentials MACE-MPA-0, PET-MAD, PET-OMat and PET-OMATPES, relaxation in each (32 atoms): 1.9 min on 4 vCPUs (AMD EPYC)", "time_is_shared_with": ["PET-MAD", "PET-OMat", "MACE-MPA-0"]}], "the local density approximation": [{"method": "LDA", "program": "our DFT code", "values": {"volume": 25.73, "a": 5.904}, "minus_measured": {"volume": -1.53, "a": -0.115}, "volume_above_measured_percent": -5.6, "vCPU_hours": 0.0067, "longest_run": "Our DFT code, LDA relaxation (2 atoms, 6×6×6 k-mesh, 5 steps): 2 s on 4 vCPUs (Intel Xeon)"}], "GGAs": [{"method": "AM05", "program": "VASP 6.6.1", "values": {"volume": 26.97, "a": 5.998}, "minus_measured": {"volume": -0.29, "a": -0.021}, "volume_above_measured_percent": -1.0}, {"method": "BLYP", "program": "our DFT code", "values": {"volume": 28.98, "a": 6.143}, "minus_measured": {"volume": 1.72, "a": 0.124}, "volume_above_measured_percent": 6.3, "vCPU_hours": 0.01, "longest_run": "Our DFT code, BLYP single point with band energies (2 atoms, 6×6×6 k-mesh, bands at 6 k-points): 3 s on 4 vCPUs (Intel Xeon)"}, {"method": "PBE", "program": "VASP 6.6.1", "values": {"volume": 27.83, "a": 6.061}, "minus_measured": {"volume": 0.57, "a": 0.042}, "volume_above_measured_percent": 2.1}, {"method": "PBE", "program": "our DFT code", "values": {"volume": 27.78, "a": 6.057}, "minus_measured": {"volume": 0.52, "a": 0.038}, "volume_above_measured_percent": 1.9, "vCPU_hours": 0.0089, "longest_run": "Our DFT code, PBE relaxation (2 atoms, 6×6×6 k-mesh, 4 steps): 4 s on 4 vCPUs (Intel Xeon)"}, {"method": "PBEsol", "program": "our DFT code", "values": {"volume": 26.59, "a": 5.97}, "minus_measured": {"volume": -0.67, "a": -0.049}, "volume_above_measured_percent": -2.4, "vCPU_hours": 0.0067, "longest_run": "Our DFT code, PBEsol relaxation (2 atoms, 6×6×6 k-mesh, 5 steps): 2 s on 4 vCPUs (Intel Xeon)"}, {"method": "PBEsol", "program": "VASP 6.6.1", "values": {"volume": 26.6, "a": 5.97}, "minus_measured": {"volume": -0.66, "a": -0.049}, "volume_above_measured_percent": -2.4}, {"method": "revPBE", "program": "our DFT code", "values": {"volume": 28.61, "a": 6.117}, "minus_measured": {"volume": 1.35, "a": 0.098}, "volume_above_measured_percent": 5.0, "vCPU_hours": 0.0078, "longest_run": "Our DFT code, revPBE relaxation (2 atoms, 6×6×6 k-mesh, 4 steps): 3 s on 4 vCPUs (Intel Xeon)"}, {"method": "RPBE", "program": "our DFT code", "values": {"volume": 28.88, "a": 6.136}, "minus_measured": {"volume": 1.62, "a": 0.117}, "volume_above_measured_percent": 5.9, "vCPU_hours": 0.0067, "longest_run": "Our DFT code, RPBE relaxation (2 atoms, 6×6×6 k-mesh, 5 steps): 2 s on 4 vCPUs (Intel Xeon)"}], "GGAs with dispersion forces": [{"method": "BEEF-vdW", "program": "VASP 6.6.1", "values": {"volume": 28.22, "a": 6.089}, "minus_measured": {"volume": 0.96, "a": 0.07}, "volume_above_measured_percent": 3.5}, {"method": "optB86b-vdW", "program": "VASP 6.6.1", "values": {"volume": 27.03, "a": 6.002}, "minus_measured": {"volume": -0.23, "a": -0.017}, "volume_above_measured_percent": -0.8}, {"method": "optB88-vdW", "program": "VASP 6.6.1", "values": {"volume": 27.3, "a": 6.022}, "minus_measured": {"volume": 0.04, "a": 0.003}, "volume_above_measured_percent": 0.1}, {"method": "PBE+D3", "program": "our DFT code", "values": {"volume": 26.78, "a": 5.984}, "minus_measured": {"volume": -0.48, "a": -0.035}, "volume_above_measured_percent": -1.7, "vCPU_hours": 0.0089, "longest_run": "Our DFT code, PBE+D3 single point (2 atoms, 6×6×6 k-mesh, spin-polarised): 2 s on 4 vCPUs (AMD EPYC)"}, {"method": "rev-vdW-DF2", "program": "VASP 6.6.1", "values": {"volume": 27.1, "a": 6.008}, "minus_measured": {"volume": -0.16, "a": -0.011}, "volume_above_measured_percent": -0.6}, {"method": "revPBE+D3", "program": "our DFT code", "values": {"volume": 26.66, "a": 5.975}, "minus_measured": {"volume": -0.6, "a": -0.044}, "volume_above_measured_percent": -2.2, "vCPU_hours": 0.0078, "longest_run": "Our DFT code, revPBE+D3 relaxation (2 atoms, 6×6×6 k-mesh, 5 steps): 2 s on 4 vCPUs (Intel Xeon)"}, {"method": "rVV10", "program": "VASP 6.6.1", "values": {"volume": 27.68, "a": 6.05}, "minus_measured": {"volume": 0.42, "a": 0.031}, "volume_above_measured_percent": 1.5}, {"method": "vdW-DF-cx", "program": "VASP 6.6.1", "values": {"volume": 26.8, "a": 5.985}, "minus_measured": {"volume": -0.46, "a": -0.034}, "volume_above_measured_percent": -1.7}, {"method": "vdW-DF2", "program": "VASP 6.6.1", "values": {"volume": 29.0, "a": 6.144}, "minus_measured": {"volume": 1.74, "a": 0.125}, "volume_above_measured_percent": 6.4}, {"method": "vdW-DF3-opt2", "program": "VASP 6.6.1", "values": {"volume": 26.9, "a": 5.993}, "minus_measured": {"volume": -0.36, "a": -0.026}, "volume_above_measured_percent": -1.3}], "meta-GGAs": [{"method": "LAK", "program": "VASP 6.6.1", "values": {"volume": 28.1, "a": 6.08}, "minus_measured": {"volume": 0.84, "a": 0.061}, "volume_above_measured_percent": 3.1}, {"method": "MS2", "program": "VASP 6.6.1", "values": {"volume": 27.32, "a": 6.024}, "minus_measured": {"volume": 0.06, "a": 0.005}, "volume_above_measured_percent": 0.2}, {"method": "OFR2", "program": "VASP 6.6.1", "values": {"volume": 26.76, "a": 5.982}, "minus_measured": {"volume": -0.5, "a": -0.037}, "volume_above_measured_percent": -1.8}, {"method": "revTPSS", "program": "VASP 6.6.1", "values": {"volume": 27.56, "a": 6.041}, "minus_measured": {"volume": 0.3, "a": 0.022}, "volume_above_measured_percent": 1.1}, {"method": "r²SCAN", "program": "our DFT code", "values": {"volume": 27.59, "a": 6.043}, "minus_measured": {"volume": 0.33, "a": 0.024}, "volume_above_measured_percent": 1.2, "vCPU_hours": 0.0089, "longest_run": "Our DFT code, r²SCAN single point (2 atoms, 6×6×6 k-mesh, spin-polarised): 3 s on 4 vCPUs (Intel Xeon)"}, {"method": "r²SCAN", "program": "VASP 6.6.1", "values": {"volume": 27.57, "a": 6.042}, "minus_measured": {"volume": 0.31, "a": 0.023}, "volume_above_measured_percent": 1.2}, {"method": "r²SCAN", "program": "ABINIT 10.8.3", "values": {"volume": 27.57, "a": 6.042}, "minus_measured": {"volume": 0.31, "a": 0.023}, "volume_above_measured_percent": 1.1}, {"method": "r²SCAN+D3", "program": "our DFT code", "values": {"volume": 27.14, "a": 6.01}, "minus_measured": {"volume": -0.12, "a": -0.009}, "volume_above_measured_percent": -0.4, "vCPU_hours": 0.01, "longest_run": "Our DFT code, r²SCAN+D3 single point (2 atoms, 6×6×6 k-mesh, spin-polarised): 3 s on 4 vCPUs (Intel Xeon)"}, {"method": "r²SCAN+D4", "program": "our DFT code", "values": {"volume": 27.35, "a": 6.026}, "minus_measured": {"volume": 0.09, "a": 0.007}, "volume_above_measured_percent": 0.3, "vCPU_hours": 0.014, "longest_run": "Our DFT code, r²SCAN+D4 relaxation (2 atoms, 6×6×6 k-mesh, 4 steps): 5 s on 4 vCPUs (Intel Xeon)"}, {"method": "r²SCAN+rVV10", "program": "our DFT code", "values": {"volume": 27.22, "a": 6.017}, "minus_measured": {"volume": -0.04, "a": -0.002}, "volume_above_measured_percent": -0.1, "vCPU_hours": 0.014, "longest_run": "Our DFT code, r²SCAN+rVV10 single point (2 atoms, 6×6×6 k-mesh, spin-polarised): 4 s on 4 vCPUs (Intel Xeon)"}, {"method": "r²SCAN-L", "program": "VASP 6.6.1", "values": {"volume": 27.24, "a": 6.018}, "minus_measured": {"volume": -0.02, "a": -0.001}, "volume_above_measured_percent": -0.1}, {"method": "SCAN", "program": "VASP 6.6.1", "values": {"volume": 27.1, "a": 6.008}, "minus_measured": {"volume": -0.16, "a": -0.011}, "volume_above_measured_percent": -0.6}], "hybrid functionals": [{"method": "B3LYP", "program": "our DFT code", "values": {"volume": 28.46, "a": 6.106}, "minus_measured": {"volume": 1.2, "a": 0.087}, "volume_above_measured_percent": 4.4, "vCPU_hours": 0.2, "longest_run": "Our DFT code, B3LYP relaxation (2 atoms, 5×5×5 k-mesh, 4 steps): 28 s on 16 vCPUs (Intel Xeon)"}, {"method": "HSE06", "program": "our DFT code", "values": {"volume": 27.44, "a": 6.033}, "minus_measured": {"volume": 0.18, "a": 0.014}, "volume_above_measured_percent": 0.7, "vCPU_hours": 0.12, "longest_run": "Our DFT code, HSE06 relaxation (2 atoms, 5×5×5 k-mesh, 3 steps): 16 s on 16 vCPUs (Intel Xeon)"}, {"method": "HSE06", "program": "VASP 6.6.1", "values": {"volume": 27.4, "a": 6.03}, "minus_measured": {"volume": 0.14, "a": 0.011}, "volume_above_measured_percent": 0.5}, {"method": "HSE06+D3", "program": "our DFT code", "values": {"volume": 26.21, "a": 5.941}, "minus_measured": {"volume": -1.05, "a": -0.078}, "volume_above_measured_percent": -3.8, "vCPU_hours": 0.078, "longest_run": "Our DFT code, HSE06+D3 relaxation (2 atoms, 5×5×5 k-mesh, 4 steps): 7 s on 16 vCPUs (Intel Xeon)"}, {"method": "HSEsol", "program": "our DFT code", "values": {"volume": 26.69, "a": 5.977}, "minus_measured": {"volume": -0.57, "a": -0.042}, "volume_above_measured_percent": -2.1, "vCPU_hours": 0.064, "longest_run": "Our DFT code, HSEsol relaxation (2 atoms, 5×5×5 k-mesh, 4 steps): 9 s on 16 vCPUs (Intel Xeon)"}, {"method": "PBE0", "program": "our DFT code", "values": {"volume": 27.46, "a": 6.034}, "minus_measured": {"volume": 0.2, "a": 0.015}, "volume_above_measured_percent": 0.7, "vCPU_hours": 0.061, "longest_run": "Our DFT code, PBE0 relaxation (2 atoms, 5×5×5 k-mesh, 4 steps): 8 s on 16 vCPUs (Intel Xeon)"}, {"method": "r²SCAN0", "program": "our DFT code", "values": {"volume": 27.44, "a": 6.032}, "minus_measured": {"volume": 0.18, "a": 0.013}, "volume_above_measured_percent": 0.7, "vCPU_hours": 0.27, "longest_run": "Our DFT code, r²SCAN0 relaxation (2 atoms, 5×5×5 k-mesh, 4 steps): 52 s on 16 vCPUs (Intel Xeon)"}, {"method": "r²SCANh", "program": "our DFT code", "values": {"volume": 27.5, "a": 6.037}, "minus_measured": {"volume": 0.24, "a": 0.018}, "volume_above_measured_percent": 0.9, "vCPU_hours": 0.082, "longest_run": "Our DFT code, r²SCANh single point (2 atoms, 6×6×6 k-mesh): 8 s on 16 vCPUs (Intel Xeon)"}]}}